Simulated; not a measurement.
{"formula": "BaHo2ZnO5", "space_group": "Pnma", "property": "cell", "units": {"volume": "Å³ per atom", "a": "Å", "b": "Å", "c": "Å"}, "notes": ["The measured volume is a single paper's, mostly at room temperature, and other papers' can differ from it by 1 or 2%.", "A calculated cell leaves out zero-point and thermal expansion, unless its method names them.", "The starting structure is a measured one from the Crystallography Open Database, with 36 atoms in the primitive cell.", "Our PAW files hold the 4f electrons of Ho in the core, as those of a trivalent ion, so its 4f moments and levels are left out unless a method treats that shell by name.", "A method without structure_from relaxed the crystal itself. Its time sums all of its runs on this crystal, with any search of magnetic orders. A method with structure_from starts from that ground state, whose runs its time leaves out, and so does one with relaxed_again_from, which then relaxes the crystal by its own method. Runs on elements and free atoms, which many crystals share, are mostly left out too. Machines differ, so like runs' times can differ severalfold. K-points are counted before symmetry."], "measured": [{"quantity": "volume", "value": 13.86, "conditions": "at an unlisted temperature", "source": "Nakamura et al., Journal of the Ceramic Society of Japan 126, 292, 2018; COD 1549363"}, {"quantity": "a", "value": 12.348, "conditions": "at an unlisted temperature", "source": "Nakamura et al., Journal of the Ceramic Society of Japan 126, 292, 2018; COD 1549363"}, {"quantity": "b", "value": 5.714, "conditions": "at an unlisted temperature", "source": "Nakamura et al., Journal of the Ceramic Society of Japan 126, 292, 2018; COD 1549363"}, {"quantity": "c", "value": 7.074, "conditions": "at an unlisted temperature", "source": "Nakamura et al., Journal of the Ceramic Society of Japan 126, 292, 2018; COD 1549363"}], "calculated": {"the local density approximation": [{"method": "LDA", "program": "dft", "values": {"volume": 12.95, "a": 12.071, "b": 5.591, "c": 6.908}, "minus_measured": {"volume": -0.91, "a": -0.277, "b": -0.123, "c": -0.166}, "volume_above_measured_percent": -6.6, "vCPU_hours": 0.44, "longest_run": "LDA single point (36 atoms, 24 k-points, spin-polarised): 61 s on 4 vCPUs (AMD EPYC)"}], "GGAs": [{"method": "BLYP", "program": "dft", "values": {"volume": 14.52, "a": 12.512, "b": 5.793, "c": 7.21}, "minus_measured": {"volume": 0.66, "a": 0.164, "b": 0.079, "c": 0.136}, "volume_above_measured_percent": 4.7, "vCPU_hours": 0.49, "longest_run": "BLYP single point (36 atoms, 24 k-points, spin-polarised): 59 s on 4 vCPUs (AMD EPYC)"}, {"method": "PBE", "program": "dft", "values": {"volume": 13.98, "a": 12.367, "b": 5.726, "c": 7.108}, "minus_measured": {"volume": 0.12, "a": 0.019, "b": 0.012, "c": 0.034}, "volume_above_measured_percent": 0.8, "vCPU_hours": 0.56, "longest_run": "PBE single point (36 atoms, 24 k-points, spin-polarised): 69 s on 4 vCPUs (AMD EPYC)"}, {"method": "PBEsol", "program": "dft", "values": {"volume": 13.38, "a": 12.196, "b": 5.648, "c": 6.991}, "minus_measured": {"volume": -0.48, "a": -0.152, "b": -0.066, "c": -0.083}, "volume_above_measured_percent": -3.5, "vCPU_hours": 0.73, "longest_run": "PBEsol single point with band energies (36 atoms, 24 k-points, bands at 60 k-points): 75 s on 16 vCPUs (Intel Xeon)"}, {"method": "revPBE", "program": "dft", "values": {"volume": 14.3, "a": 12.455, "b": 5.765, "c": 7.171}, "minus_measured": {"volume": 0.44, "a": 0.107, "b": 0.051, "c": 0.097}, "volume_above_measured_percent": 3.2, "vCPU_hours": 0.44, "longest_run": "revPBE single point (36 atoms, 24 k-points, spin-polarised): 69 s on 4 vCPUs (AMD EPYC)"}, {"method": "RPBE", "program": "dft", "values": {"volume": 14.43, "a": 12.489, "b": 5.781, "c": 7.195}, "minus_measured": {"volume": 0.57, "a": 0.141, "b": 0.067, "c": 0.121}, "volume_above_measured_percent": 4.1, "vCPU_hours": 0.51, "longest_run": "RPBE single point (36 atoms, 24 k-points, spin-polarised): 70 s on 4 vCPUs (AMD EPYC)"}], "GGAs with dispersion forces": [{"method": "PBE+D3", "program": "dft", "values": {"volume": 13.67, "a": 12.28, "b": 5.689, "c": 7.043}, "minus_measured": {"volume": -0.19, "a": -0.068, "b": -0.025, "c": -0.031}, "volume_above_measured_percent": -1.4, "vCPU_hours": 0.48, "longest_run": "PBE+D3 single point (36 atoms, 24 k-points, spin-polarised): 69 s on 4 vCPUs (AMD EPYC)"}, {"method": "revPBE+D3", "program": "dft", "values": {"volume": 13.7, "a": 12.292, "b": 5.695, "c": 7.047}, "minus_measured": {"volume": -0.16, "a": -0.056, "b": -0.019, "c": -0.027}, "volume_above_measured_percent": -1.2, "vCPU_hours": 0.87, "longest_run": "revPBE+D3 relaxation (36 atoms, 24 k-points, 6 steps): 2.1 min on 16 vCPUs (Intel Xeon)"}], "meta-GGAs": [{"method": "r²SCAN", "program": "dft", "values": {"volume": 13.61, "a": 12.267, "b": 5.682, "c": 7.028}, "minus_measured": {"volume": -0.25, "a": -0.081, "b": -0.032, "c": -0.046}, "volume_above_measured_percent": -1.9, "vCPU_hours": 0.54, "longest_run": "r²SCAN single point with band energies (36 atoms, 24 k-points, bands at 58 k-points): 39 s on 16 vCPUs (AMD EPYC)"}, {"method": "r²SCAN+D3", "program": "dft", "values": {"volume": 13.47, "a": 12.228, "b": 5.665, "c": 7}, "minus_measured": {"volume": -0.39, "a": -0.12, "b": -0.049, "c": -0.074}, "volume_above_measured_percent": -2.9, "vCPU_hours": 0.37, "longest_run": "r²SCAN+D3 single point with band energies (36 atoms, 24 k-points, bands at 60 k-points): 37 s on 16 vCPUs (Intel Xeon)"}, {"method": "r²SCAN+D4", "program": "dft", "values": {"volume": 13.51, "a": 12.24, "b": 5.67, "c": 7.009}, "minus_measured": {"volume": -0.35, "a": -0.108, "b": -0.044, "c": -0.065}, "volume_above_measured_percent": -2.5, "vCPU_hours": 0.51, "longest_run": "r²SCAN+D4 single point (36 atoms, 80 k-points): 65 s on 16 vCPUs (AMD EPYC)"}, {"method": "r²SCAN+rVV10", "program": "dft", "values": {"volume": 13.45, "a": 12.225, "b": 5.664, "c": 6.994}, "minus_measured": {"volume": -0.41, "a": -0.123, "b": -0.05, "c": -0.08}, "volume_above_measured_percent": -3.0, "vCPU_hours": 0.8, "longest_run": "r²SCAN+rVV10 single point with band energies (36 atoms, 24 k-points, bands at 60 k-points): 2.0 min on 16 vCPUs (Intel Xeon)"}], "hybrid functionals": [{"method": "B3LYP", "program": "dft", "values": {"volume": 14.09, "a": 12.394, "b": 5.736, "c": 7.135}, "minus_measured": {"volume": 0.23, "a": 0.046, "b": 0.022, "c": 0.061}, "volume_above_measured_percent": 1.6, "vCPU_hours": 5.1, "longest_run": "B3LYP single point with band energies (36 atoms, 18 k-points, bands at 3 k-points): 8.8 min on 16 vCPUs (Intel Xeon)"}, {"method": "HSE06", "program": "dft", "values": {"volume": 13.62, "a": 12.265, "b": 5.675, "c": 7.042}, "minus_measured": {"volume": -0.24, "a": -0.083, "b": -0.039, "c": -0.032}, "volume_above_measured_percent": -1.8, "vCPU_hours": 5.4, "longest_run": "HSE06 relaxation (36 atoms, 8 k-points, 6 steps): 15 min on 16 vCPUs (Intel Xeon)"}, {"method": "HSE06+D3", "program": "dft", "values": {"volume": 13.21, "a": 12.147, "b": 5.626, "c": 6.959}, "minus_measured": {"volume": -0.65, "a": -0.201, "b": -0.088, "c": -0.115}, "volume_above_measured_percent": -4.7, "vCPU_hours": 5.6, "longest_run": "HSE06+D3 relaxation (36 atoms, 8 k-points, 6 steps): 17 min on 16 vCPUs (Intel Xeon)"}, {"method": "HSEsol", "program": "dft", "values": {"volume": 13.22, "a": 12.149, "b": 5.624, "c": 6.968}, "minus_measured": {"volume": -0.64, "a": -0.199, "b": -0.09, "c": -0.106}, "volume_above_measured_percent": -4.6, "vCPU_hours": 5.0, "longest_run": "HSEsol relaxation (36 atoms, 8 k-points, 6 steps): 15 min on 16 vCPUs (Intel Xeon)"}, {"method": "PBE0", "program": "dft", "values": {"volume": 13.62, "a": 12.265, "b": 5.676, "c": 7.041}, "minus_measured": {"volume": -0.24, "a": -0.083, "b": -0.038, "c": -0.033}, "volume_above_measured_percent": -1.8, "vCPU_hours": 3.7, "longest_run": "PBE0 relaxation (36 atoms, 8 k-points, 6 steps): 8.8 min on 16 vCPUs (Intel Xeon)"}, {"method": "r²SCAN0", "program": "dft", "values": {"volume": 13.43, "a": 12.215, "b": 5.656, "c": 7.001}, "minus_measured": {"volume": -0.43, "a": -0.133, "b": -0.058, "c": -0.073}, "volume_above_measured_percent": -3.1, "vCPU_hours": 4.1, "longest_run": "r²SCAN0 relaxation (36 atoms, 8 k-points, 6 steps): 12 min on 16 vCPUs (AMD EPYC)"}, {"method": "r²SCANh", "program": "dft", "values": {"volume": 13.53, "a": 12.248, "b": 5.67, "c": 7.014}, "minus_measured": {"volume": -0.33, "a": -0.1, "b": -0.044, "c": -0.06}, "volume_above_measured_percent": -2.4, "vCPU_hours": 2.5, "longest_run": "r²SCANh relaxation (36 atoms, 8 k-points, 5 steps): 3.8 min on 16 vCPUs (AMD EPYC)"}]}}